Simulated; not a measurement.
{"formula": "Be", "space_group": "P6_3/mmc", "property": "Sommerfeld coefficient", "units": {"Sommerfeld coefficient": "mJ/(mol K²)"}, "notes": ["A measured coefficient includes the enhancement of the electrons' mass by phonons and by spin fluctuations.", "The measured volume is a single paper's, mostly at room temperature, and other papers' can differ from it by 1 or 2%.", "A value from a ground state's bands leaves out spin–orbit coupling.", "The starting structure is a measured one from the Crystallography Open Database, with 2 atoms in the primitive cell.", "A method without structure_from relaxed the crystal itself. Its time sums all of its runs on this crystal, with any search of magnetic orders. A method with structure_from starts from that ground state, whose runs its time leaves out, and so does one with relaxed_again_from, which then relaxes the crystal by its own method. Runs on elements and free atoms, which many crystals share, are mostly left out too. Machines differ, so like runs' times can differ severalfold. K-points are counted before symmetry."], "measured": [{"quantity": "Sommerfeld coefficient", "value": 0.17, "conditions": "from the heat capacity", "source": "quoted by Wikipedia"}], "calculated": {"the local density approximation": [{"method": "LDA's bands alone, averaged over about 0.1 eV", "program": "our DFT code", "values": {"Sommerfeld coefficient": 0.138}, "minus_measured": {"Sommerfeld coefficient": -0.032}, "volume_above_measured_percent": -6.8, "vCPU_hours": 0.021, "longest_run": "Our DFT code, LDA relaxation (2 atoms, 17,100 k-points, 5 steps): 11 s on 4 vCPUs (Intel Xeon)"}], "GGAs": [{"method": "AM05's bands alone, averaged over about 0.1 eV", "program": "VASP 6.6.1", "values": {"Sommerfeld coefficient": 0.145}, "minus_measured": {"Sommerfeld coefficient": -0.025}, "volume_above_measured_percent": -2.7}, {"method": "BLYP's bands alone, averaged over about 0.1 eV", "program": "our DFT code", "values": {"Sommerfeld coefficient": 0.141}, "minus_measured": {"Sommerfeld coefficient": -0.029}, "volume_above_measured_percent": -2.2, "vCPU_hours": 0.017, "longest_run": "Our DFT code, BLYP relaxation (2 atoms, 15,979 k-points, 4 steps): 9 s on 4 vCPUs (Intel Xeon)"}, {"method": "PBE's bands alone, averaged over about 0.1 eV", "program": "our DFT code", "values": {"Sommerfeld coefficient": 0.14}, "minus_measured": {"Sommerfeld coefficient": -0.03}, "volume_above_measured_percent": -2.4, "vCPU_hours": 0.018, "longest_run": "Our DFT code, PBE relaxation (2 atoms, 15,979 k-points, 4 steps): 7 s on 4 vCPUs (AMD EPYC)"}, {"method": "PBEsol's bands alone, averaged over about 0.1 eV", "program": "our DFT code", "values": {"Sommerfeld coefficient": 0.14}, "minus_measured": {"Sommerfeld coefficient": -0.03}, "volume_above_measured_percent": -3.3, "vCPU_hours": 0.017, "longest_run": "Our DFT code, PBEsol relaxation (2 atoms, 15,979 k-points, 4 steps): 8 s on 4 vCPUs (Intel Xeon)"}, {"method": "revPBE's bands alone, averaged over about 0.1 eV", "program": "our DFT code", "values": {"Sommerfeld coefficient": 0.142}, "minus_measured": {"Sommerfeld coefficient": -0.028}, "volume_above_measured_percent": -0.3, "vCPU_hours": 0.021, "longest_run": "Our DFT code, revPBE relaxation (2 atoms, 15,979 k-points, 4 steps): 9 s on 4 vCPUs (Intel Xeon)"}, {"method": "RPBE's bands alone, averaged over about 0.1 eV", "program": "our DFT code", "values": {"Sommerfeld coefficient": 0.143}, "minus_measured": {"Sommerfeld coefficient": -0.027}, "volume_above_measured_percent": 0.1, "vCPU_hours": 0.017, "longest_run": "Our DFT code, RPBE relaxation (2 atoms, 15,979 k-points, 4 steps): 9 s on 4 vCPUs (Intel Xeon)"}], "GGAs with dispersion forces": [{"method": "BEEF-vdW's bands alone, averaged over about 0.1 eV", "program": "VASP 6.6.1", "values": {"Sommerfeld coefficient": 0.144}, "minus_measured": {"Sommerfeld coefficient": -0.026}, "volume_above_measured_percent": -2.7}, {"method": "optB86b-vdW's bands alone, averaged over about 0.1 eV", "program": "VASP 6.6.1", "values": {"Sommerfeld coefficient": 0.144}, "minus_measured": {"Sommerfeld coefficient": -0.026}, "volume_above_measured_percent": -2.5}, {"method": "optB88-vdW's bands alone, averaged over about 0.1 eV", "program": "VASP 6.6.1", "values": {"Sommerfeld coefficient": 0.143}, "minus_measured": {"Sommerfeld coefficient": -0.027}, "volume_above_measured_percent": -3.1}, {"method": "PBE+D3's bands alone, averaged over about 0.1 eV", "program": "our DFT code", "values": {"Sommerfeld coefficient": 0.136}, "minus_measured": {"Sommerfeld coefficient": -0.034}, "volume_above_measured_percent": -8.3, "vCPU_hours": 0.02, "longest_run": "Our DFT code, PBE+D3 relaxation (2 atoms, 17,100 k-points, 5 steps): 9 s on 4 vCPUs (AMD EPYC)"}, {"method": "rev-vdW-DF2's bands alone, averaged over about 0.1 eV", "program": "VASP 6.6.1", "values": {"Sommerfeld coefficient": 0.144}, "minus_measured": {"Sommerfeld coefficient": -0.026}, "volume_above_measured_percent": -2.9}, {"method": "revPBE+D3's bands alone, averaged over about 0.1 eV", "program": "our DFT code", "values": {"Sommerfeld coefficient": 0.136}, "minus_measured": {"Sommerfeld coefficient": -0.034}, "volume_above_measured_percent": -12.3, "vCPU_hours": 0.026, "longest_run": "Our DFT code, revPBE+D3 relaxation (2 atoms, 17,100 k-points, 5 steps): 12 s on 4 vCPUs (Intel Xeon)"}, {"method": "rVV10's bands alone, averaged over about 0.1 eV", "program": "VASP 6.6.1", "values": {"Sommerfeld coefficient": 0.143}, "minus_measured": {"Sommerfeld coefficient": -0.027}, "volume_above_measured_percent": -3.7}, {"method": "vdW-DF-cx's bands alone, averaged over about 0.1 eV", "program": "VASP 6.6.1", "values": {"Sommerfeld coefficient": 0.145}, "minus_measured": {"Sommerfeld coefficient": -0.025}, "volume_above_measured_percent": -1.1}, {"method": "vdW-DF2's bands alone, averaged over about 0.1 eV", "program": "VASP 6.6.1", "values": {"Sommerfeld coefficient": 0.143}, "minus_measured": {"Sommerfeld coefficient": -0.027}, "volume_above_measured_percent": -4.0}, {"method": "vdW-DF3-opt2's bands alone, averaged over about 0.1 eV", "program": "VASP 6.6.1", "values": {"Sommerfeld coefficient": 0.143}, "minus_measured": {"Sommerfeld coefficient": -0.027}, "volume_above_measured_percent": -3.4}], "meta-GGAs": [{"method": "LAK's bands alone, averaged over about 0.1 eV", "program": "VASP 6.6.1", "values": {"Sommerfeld coefficient": 0.133}, "minus_measured": {"Sommerfeld coefficient": -0.037}, "volume_above_measured_percent": -2.2}, {"method": "MS2's bands alone, averaged over about 0.1 eV", "program": "VASP 6.6.1", "values": {"Sommerfeld coefficient": 0.134}, "minus_measured": {"Sommerfeld coefficient": -0.036}, "volume_above_measured_percent": -3.2}, {"method": "OFR2's bands alone, averaged over about 0.1 eV", "program": "VASP 6.6.1", "values": {"Sommerfeld coefficient": 0.146}, "minus_measured": {"Sommerfeld coefficient": -0.024}, "volume_above_measured_percent": -1.7}, {"method": "revTPSS's bands alone, averaged over about 0.1 eV", "program": "VASP 6.6.1", "values": {"Sommerfeld coefficient": 0.144}, "minus_measured": {"Sommerfeld coefficient": -0.026}, "volume_above_measured_percent": -2.8}, {"method": "r²SCAN's bands alone, averaged over about 0.1 eV", "program": "our DFT code", "values": {"Sommerfeld coefficient": 0.133}, "minus_measured": {"Sommerfeld coefficient": -0.037}, "volume_above_measured_percent": -2.5, "vCPU_hours": 0.01, "H100_GPU_hours": 0.0023, "longest_run": "Our DFT code, r²SCAN relaxation (2 atoms, 15,979 k-points, 4 steps): 8 s on one H100 GPU"}, {"method": "r²SCAN's bands alone, averaged over about 0.1 eV", "program": "VASP 6.6.1", "values": {"Sommerfeld coefficient": 0.137}, "minus_measured": {"Sommerfeld coefficient": -0.033}, "volume_above_measured_percent": -2.2}, {"method": "r²SCAN+D3's bands alone, averaged over about 0.1 eV", "program": "our DFT code", "values": {"Sommerfeld coefficient": 0.13}, "minus_measured": {"Sommerfeld coefficient": -0.04}, "volume_above_measured_percent": -5.1, "vCPU_hours": 0.027, "longest_run": "Our DFT code, r²SCAN+D3 relaxation (2 atoms, 15,979 k-points, 4 steps): 13 s on 4 vCPUs (Intel Xeon)"}, {"method": "r²SCAN+D4's bands alone, averaged over about 0.1 eV", "program": "our DFT code", "values": {"Sommerfeld coefficient": 0.132}, "minus_measured": {"Sommerfeld coefficient": -0.038}, "volume_above_measured_percent": -3.1, "vCPU_hours": 0.031, "longest_run": "Our DFT code, r²SCAN+D4 relaxation (2 atoms, 15,979 k-points, 4 steps): 13 s on 4 vCPUs (Intel Xeon)"}, {"method": "r²SCAN+rVV10's bands alone, averaged over about 0.1 eV", "program": "our DFT code", "values": {"Sommerfeld coefficient": 0.133}, "minus_measured": {"Sommerfeld coefficient": -0.037}, "volume_above_measured_percent": -2.6, "vCPU_hours": 0.033, "longest_run": "Our DFT code, r²SCAN+rVV10 relaxation (2 atoms, 15,979 k-points, 4 steps): 13 s on 4 vCPUs (Intel Xeon)"}, {"method": "r²SCAN-L's bands alone, averaged over about 0.1 eV", "program": "VASP 6.6.1", "values": {"Sommerfeld coefficient": 0.143}, "minus_measured": {"Sommerfeld coefficient": -0.027}, "volume_above_measured_percent": -3.3}, {"method": "SCAN's bands alone, averaged over about 0.1 eV", "program": "VASP 6.6.1", "values": {"Sommerfeld coefficient": 0.136}, "minus_measured": {"Sommerfeld coefficient": -0.034}, "volume_above_measured_percent": -2.2}]}}